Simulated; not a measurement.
{"formula": "ZrC", "space_group": "Fm-3m", "property": "formation and cohesive energy", "units": {"formation energy": "eV per atom", "cohesive energy": "eV per atom"}, "notes": ["A measured enthalpy of formation is usually for about 298 K, and from the elements in their standard states. It includes zero-point motion and the heat that the compound and its elements take up from 0 K, which a calculated formation energy leaves out.", "The measured volume is a single paper's, mostly at room temperature, and other papers' can differ from it by 1 or 2%.", "The starting structure is a measured one from the Crystallography Open Database, with 2 atoms in the primitive cell.", "A method without structure_from relaxed the crystal itself. Its time sums all of its runs on this crystal, with any search of magnetic orders. A method with structure_from starts from that ground state, whose runs its time leaves out, and so does one with relaxed_again_from, which then relaxes the crystal by its own method. Runs on elements and free atoms, which many crystals share, are mostly left out too. Machines differ, so like runs' times can differ severalfold. K-points are counted before symmetry."], "measured": [{"quantity": "enthalpy of formation", "value": -1.073, "conditions": "give or take 0.016, at 298 K, by combustion calorimetry, taken here to be of the form with space group Fm-3m", "source": "quoted by Ushakov et al., Materials, 2019"}, {"quantity": "cohesive energy", "value": 7.89, "conditions": "as an enthalpy, which we made from the first enthalpy of formation above and the elements' measured enthalpies of atomisation at 298 K", "source": "for the elements, McBride et al., NASA Glenn Coefficients for Calculating Thermodynamic Properties of Individual Species, 2002; Cox et al., CODATA Key Values for Thermodynamics, 1989", "remark": "Vibrations, and the free atoms' spin–orbit coupling, usually put such a value below the cohesive energy that is calculated without them, most of all with light or with heavy elements."}], "calculated": {"learned potentials": [{"method": "MACE-MPA-0 (a learned potential that was trained on PBE), at its own relaxed structure and not DFT's", "program": "UPET 0.3.1; MACE 0.3.16; ASE 3.30", "values": {"formation energy": -0.808}, "minus_measured": {"formation energy": 0.265}, "vCPU_hours": 0.15, "longest_run": "The learned potentials MACE-MPA-0, PET-MAD, PET-OMat and PET-OMATPES, relaxation in each (38 atoms): 34 s on 4 vCPUs (AMD EPYC)", "time_is_shared_with": ["PET-MAD", "PET-OMATPES", "PET-OMat"]}, {"method": "PET-MAD (a learned potential that was trained on r²SCAN), at its own relaxed structure and not DFT's", "program": "UPET 0.3.1; MACE 0.3.16; ASE 3.30", "values": {"formation energy": -1.005}, "minus_measured": {"formation energy": 0.068}, "vCPU_hours": 0.15, "longest_run": "The learned potentials MACE-MPA-0, PET-MAD, PET-OMat and PET-OMATPES, relaxation in each (38 atoms): 34 s on 4 vCPUs (AMD EPYC)", "time_is_shared_with": ["PET-OMATPES", "PET-OMat", "MACE-MPA-0"]}, {"method": "PET-OMat (a learned potential that was trained on PBE), at its own relaxed structure and not DFT's", "program": "UPET 0.3.1; MACE 0.3.16; ASE 3.30", "values": {"formation energy": -0.863}, "minus_measured": {"formation energy": 0.21}, "vCPU_hours": 0.15, "longest_run": "The learned potentials MACE-MPA-0, PET-MAD, PET-OMat and PET-OMATPES, relaxation in each (38 atoms): 34 s on 4 vCPUs (AMD EPYC)", "time_is_shared_with": ["PET-MAD", "PET-OMATPES", "MACE-MPA-0"]}, {"method": "PET-OMATPES (a learned potential that was trained on r²SCAN), at its own relaxed structure and not DFT's", "program": "UPET 0.3.1; MACE 0.3.16; ASE 3.30", "values": {"formation energy": -1.016}, "minus_measured": {"formation energy": 0.057}, "vCPU_hours": 0.15, "longest_run": "The learned potentials MACE-MPA-0, PET-MAD, PET-OMat and PET-OMATPES, relaxation in each (38 atoms): 34 s on 4 vCPUs (AMD EPYC)", "time_is_shared_with": ["PET-MAD", "PET-OMat", "MACE-MPA-0"]}], "the local density approximation": [{"method": "LDA", "program": "our DFT code", "notes": ["Its PAW files were made for PBE, and in tests two programs' LDA formation energies typically differed by 0.01 eV per atom, and by 0.02 in oxides."], "values": {"formation energy": -0.929}, "minus_measured": {"formation energy": 0.144}, "volume_above_measured_percent": -3.7, "vCPU_hours": 0.016, "longest_run": "Our DFT code, LDA relaxation (2 atoms, 20×20×20 k-mesh, 4 steps): 4 s on 4 vCPUs (Intel Xeon)"}], "GGAs": [{"method": "BLYP", "program": "our DFT code", "values": {"formation energy": -0.853}, "minus_measured": {"formation energy": 0.22}, "volume_above_measured_percent": 3.9, "vCPU_hours": 0.017, "longest_run": "Our DFT code, BLYP relaxation (2 atoms, 20×20×20 k-mesh, 4 steps): 5 s on 4 vCPUs (Intel Xeon)"}, {"method": "PBE", "program": "VASP 6.6.1", "values": {"formation energy": -0.857}, "minus_measured": {"formation energy": 0.216}, "volume_above_measured_percent": 0.6}, {"method": "PBE", "program": "our DFT code", "values": {"formation energy": -0.858}, "minus_measured": {"formation energy": 0.215}, "volume_above_measured_percent": 0.6, "vCPU_hours": 0.067, "longest_run": "Our DFT code, PBE relaxation (2 atoms, 20×20×20 k-mesh, 4 steps): 19 s on 4 vCPUs (Intel Xeon)"}, {"method": "PBEsol", "program": "our DFT code", "values": {"formation energy": -0.923}, "minus_measured": {"formation energy": 0.15}, "volume_above_measured_percent": -2.0, "vCPU_hours": 0.017, "longest_run": "Our DFT code, PBEsol relaxation (2 atoms, 15×15×15 k-mesh, 5 steps): 4 s on 4 vCPUs (Intel Xeon)"}, {"method": "PBEsol", "program": "VASP 6.6.1", "values": {"formation energy": -0.924}, "minus_measured": {"formation energy": 0.149}, "volume_above_measured_percent": -1.9}, {"method": "revPBE", "program": "our DFT code", "values": {"formation energy": -0.829}, "minus_measured": {"formation energy": 0.244}, "volume_above_measured_percent": 1.7, "vCPU_hours": 0.022, "longest_run": "Our DFT code, revPBE relaxation (2 atoms, 20×20×20 k-mesh, 4 steps): 7 s on 4 vCPUs (Intel Xeon)"}, {"method": "RPBE", "program": "our DFT code", "values": {"formation energy": -0.82}, "minus_measured": {"formation energy": 0.253}, "volume_above_measured_percent": 2.1, "vCPU_hours": 0.024, "longest_run": "Our DFT code, RPBE relaxation (2 atoms, 20×20×20 k-mesh, 4 steps): 13 s on 4 vCPUs (Intel Xeon)"}], "GGAs with dispersion forces": [{"method": "BEEF-vdW", "program": "VASP 6.6.1", "values": {"formation energy": -0.853}, "minus_measured": {"formation energy": 0.22}, "volume_above_measured_percent": 0.8}, {"method": "optB86b-vdW", "program": "VASP 6.6.1", "values": {"formation energy": -0.973}, "minus_measured": {"formation energy": 0.1}, "volume_above_measured_percent": -0.4}, {"method": "optB88-vdW", "program": "VASP 6.6.1", "values": {"formation energy": -0.973}, "minus_measured": {"formation energy": 0.1}, "volume_above_measured_percent": 0.7}, {"method": "PBE+D3", "program": "our DFT code", "values": {"formation energy": -0.921}, "minus_measured": {"formation energy": 0.152}, "volume_above_measured_percent": -1.7, "vCPU_hours": 0.053, "longest_run": "Our DFT code, PBE+D3 relaxation (2 atoms, 15×15×15 k-mesh, 5 steps): 17 s on 4 vCPUs (Intel Xeon)"}, {"method": "rev-vdW-DF2", "program": "VASP 6.6.1", "values": {"formation energy": -0.962}, "minus_measured": {"formation energy": 0.111}, "volume_above_measured_percent": -0.3}, {"method": "revPBE+D3", "program": "our DFT code", "values": {"formation energy": -0.955}, "minus_measured": {"formation energy": 0.118}, "volume_above_measured_percent": -2.7, "vCPU_hours": 0.022, "longest_run": "Our DFT code, revPBE+D3 relaxation (2 atoms, 20×20×20 k-mesh, 4 steps): 7 s on 4 vCPUs (Intel Xeon)"}, {"method": "rVV10", "program": "VASP 6.6.1", "values": {"formation energy": -0.818}, "minus_measured": {"formation energy": 0.255}, "volume_above_measured_percent": 2.6}, {"method": "vdW-DF-cx", "program": "VASP 6.6.1", "values": {"formation energy": -0.991}, "minus_measured": {"formation energy": 0.082}, "volume_above_measured_percent": -1.2}, {"method": "vdW-DF2", "program": "VASP 6.6.1", "values": {"formation energy": -0.825}, "minus_measured": {"formation energy": 0.248}, "volume_above_measured_percent": 6.0}, {"method": "vdW-DF3-opt2", "program": "VASP 6.6.1", "values": {"formation energy": -0.967}, "minus_measured": {"formation energy": 0.106}, "volume_above_measured_percent": -0.6}, {"method": "BEEF-vdW, with its ensemble's spread", "program": "VASP 6.6.1", "relaxed_again_from": "r²SCAN", "uncertainty_of_the_calculation": {"formation energy": 0.2}, "values": {"formation energy": -0.853}, "minus_measured": {"formation energy": 0.22}}], "meta-GGAs": [{"method": "LAK", "program": "VASP 6.6.1", "values": {"formation energy": -0.88}, "minus_measured": {"formation energy": 0.193}, "volume_above_measured_percent": 3.0}, {"method": "MS2", "program": "VASP 6.6.1", "values": {"formation energy": -0.916}, "minus_measured": {"formation energy": 0.157}, "volume_above_measured_percent": -0.2}, {"method": "OFR2", "program": "VASP 6.6.1", "notes": ["In our tests this functional took one or more elements, which it isn't run on, to energies that seem too low by over 0.1 eV per atom. A compound could do the same."], "values": {"formation energy": -1.046}, "minus_measured": {"formation energy": 0.027}, "volume_above_measured_percent": 0.0}, {"method": "revTPSS", "program": "VASP 6.6.1", "notes": ["In our tests this functional took one or more elements, which it isn't run on, to energies that seem too low by over 0.1 eV per atom. A compound could do the same."], "values": {"formation energy": -0.992}, "minus_measured": {"formation energy": 0.081}, "volume_above_measured_percent": -0.2}, {"method": "r²SCAN", "program": "our DFT code", "values": {"formation energy": -1.003, "cohesive energy": 7.65}, "minus_measured": {"formation energy": 0.07, "cohesive energy": -0.24}, "volume_above_measured_percent": 0.7, "vCPU_hours": 0.024, "longest_run": "Our DFT code, r²SCAN relaxation (2 atoms, 15×15×15 k-mesh, 4 steps): 6 s on 4 vCPUs (Intel Xeon)", "notes_on_the_results": {"notes": ["Its formation energy is from ω-Zr (space group P6/mmm, lower in r²SCAN than its usual form) and graphite (space group P6_3/mmc)."]}}, {"method": "r²SCAN", "program": "VASP 6.6.1", "values": {"formation energy": -0.999, "cohesive energy": 7.65}, "minus_measured": {"formation energy": 0.074, "cohesive energy": -0.24}, "volume_above_measured_percent": 0.8, "notes_on_the_results": {"notes": ["Its formation energy is from ω-Zr (space group P6/mmm, lower in r²SCAN than its usual form) and graphite (space group P6_3/mmc)."]}}, {"method": "r²SCAN", "program": "ABINIT 10.8.3", "values": {"formation energy": -0.997}, "minus_measured": {"formation energy": 0.076}, "volume_above_measured_percent": 0.7, "notes_on_the_results": {"notes": ["Its formation energy is from ω-Zr (space group P6/mmm, lower in r²SCAN than its usual form) and graphite (space group P6_3/mmc)."]}}, {"method": "r²SCAN+D3", "program": "our DFT code", "values": {"formation energy": -1.028}, "minus_measured": {"formation energy": 0.045}, "volume_above_measured_percent": -0.3, "vCPU_hours": 0.036, "longest_run": "Our DFT code, r²SCAN+D3 relaxation (2 atoms, 15×15×15 k-mesh, 5 steps): 11 s on 4 vCPUs (Intel Xeon)"}, {"method": "r²SCAN+D4", "program": "our DFT code", "values": {"formation energy": -1.022}, "minus_measured": {"formation energy": 0.051}, "volume_above_measured_percent": 0.2, "vCPU_hours": 0.028, "longest_run": "Our DFT code, r²SCAN+D4 relaxation (2 atoms, 20×20×20 k-mesh, 4 steps): 9 s on 4 vCPUs (Intel Xeon)"}, {"method": "r²SCAN+rVV10", "program": "our DFT code", "values": {"formation energy": -1.034, "cohesive energy": 7.88}, "minus_measured": {"formation energy": 0.039, "cohesive energy": -0.01}, "volume_above_measured_percent": 0.2, "vCPU_hours": 0.037, "longest_run": "Our DFT code, r²SCAN+rVV10 relaxation (2 atoms, 15×15×15 k-mesh, 5 steps): 11 s on 4 vCPUs (Intel Xeon)", "notes_on_the_results": {"notes": ["Its formation energy is from ω-Zr (space group P6/mmm, lower in r²SCAN+rVV10 than its usual form) and graphite (space group P6_3/mmc)."]}}, {"method": "r²SCAN-L", "program": "VASP 6.6.1", "notes": ["In our tests this functional took one or more elements, which it isn't run on, to energies that seem too low by over 0.1 eV per atom. A compound could do the same."], "values": {"formation energy": -0.97}, "minus_measured": {"formation energy": 0.103}, "volume_above_measured_percent": 0.5}, {"method": "SCAN", "program": "VASP 6.6.1", "values": {"formation energy": -0.989}, "minus_measured": {"formation energy": 0.084}, "volume_above_measured_percent": 0.6}], "hybrid functionals": [{"method": "B3LYP", "program": "our DFT code", "values": {"formation energy": -0.957}, "minus_measured": {"formation energy": 0.116}, "volume_above_measured_percent": 2.2, "vCPU_hours": 0.58, "longest_run": "Our DFT code, B3LYP relaxation (2 atoms, 12×12×12 k-mesh, 4 steps): 2.1 min on 16 vCPUs (Intel Xeon)"}, {"method": "HSE06", "program": "our DFT code", "values": {"formation energy": -0.98}, "minus_measured": {"formation energy": 0.093}, "volume_above_measured_percent": -0.6, "vCPU_hours": 0.95, "longest_run": "Our DFT code, HSE06 relaxation (2 atoms, 12×12×12 k-mesh, 4 steps): 3.5 min on 16 vCPUs (Intel Xeon)"}, {"method": "HSE06", "program": "VASP 6.6.1", "values": {"formation energy": -0.98}, "minus_measured": {"formation energy": 0.093}, "volume_above_measured_percent": -0.6}, {"method": "HSE06+D3", "program": "our DFT code", "values": {"formation energy": -1.051}, "minus_measured": {"formation energy": 0.022}, "volume_above_measured_percent": -3.5, "vCPU_hours": 0.46, "longest_run": "Our DFT code, HSE06+D3 relaxation (2 atoms, 12×12×12 k-mesh, 5 steps): 95 s on 16 vCPUs (Intel Xeon)"}, {"method": "HSEsol", "program": "our DFT code", "values": {"formation energy": -1.013}, "minus_measured": {"formation energy": 0.06}, "volume_above_measured_percent": -2.2, "vCPU_hours": 0.39, "longest_run": "Our DFT code, HSEsol relaxation (2 atoms, 12×12×12 k-mesh, 5 steps): 81 s on 16 vCPUs (Intel Xeon)"}, {"method": "PBE0", "program": "our DFT code", "values": {"formation energy": -0.982}, "minus_measured": {"formation energy": 0.091}, "volume_above_measured_percent": -0.5, "vCPU_hours": 0.34, "longest_run": "Our DFT code, PBE0 relaxation (2 atoms, 12×12×12 k-mesh, 4 steps): 71 s on 16 vCPUs (Intel Xeon)"}, {"method": "r²SCAN0", "program": "our DFT code", "values": {"formation energy": -1.06}, "minus_measured": {"formation energy": 0.013}, "volume_above_measured_percent": -0.1, "vCPU_hours": 0.59, "longest_run": "Our DFT code, r²SCAN0 relaxation (2 atoms, 12×12×12 k-mesh, 4 steps): 2.1 min on 16 vCPUs (Intel Xeon)"}, {"method": "r²SCANh", "program": "our DFT code", "values": {"formation energy": -1.027}, "minus_measured": {"formation energy": 0.046}, "volume_above_measured_percent": 0.4, "vCPU_hours": 0.38, "longest_run": "Our DFT code, r²SCANh relaxation (2 atoms, 12×12×12 k-mesh, 4 steps): 80 s on 16 vCPUs (Intel Xeon)"}], "the RPA": [{"method": "RPA", "program": "VASP 6.6.1", "structure_from": "r²SCAN", "qualified_as": {"formation energy": "from hcp Zr"}, "uncertainty_of_the_calculation": {"formation energy": 0.03, "cohesive energy": 0.14}, "notes": ["The RPA's orbitals, r²SCAN's and not PBEsol's, were chosen here partly because they matched measured energies and volumes slightly better, in tests that may have included this crystal."], "values": {"formation energy": -1.0, "cohesive energy": 7.52}, "minus_measured": {"formation energy": 0.07, "cohesive energy": -0.37}}]}, "without_a_value": [{"methods": ["AM05 in VASP"], "why": "It gave no result. The electrons did not reach self-consistency."}, {"methods": ["AFQMC on cohesion, on r²SCAN in our DFT code"], "why": "Our set-up doesn't run it: As it's set up here, AFQMC walks closed shells at one k-point, so it takes only an insulator without moments, and this crystal isn't one."}, {"methods": ["diffusion Monte Carlo on cohesion, on r²SCAN in our DFT code"], "why": "Our set-up doesn't run it: As it's set up here, diffusion Monte Carlo takes only an insulator without moments, and this crystal isn't one."}]}